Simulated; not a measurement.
{"formula": "Ca5(PO4)3F", "space_group": "P6_3/m", "property": "cell", "units": {"volume": "Å³ per atom", "a": "Å", "c": "Å"}, "notes": ["The measured volume is a single paper's, mostly at room temperature, and other papers' can differ from it by 1 or 2%.", "A calculated cell leaves out zero-point and thermal expansion, unless its method names them.", "The starting structure is a measured one from the Crystallography Open Database, with 42 atoms in the primitive cell.", "A method without structure_from relaxed the crystal itself. Its time sums all of its runs on this crystal, with any search of magnetic orders. A method with structure_from starts from that ground state, whose runs its time leaves out, and so does one with relaxed_again_from, which then relaxes the crystal by its own method. Runs on elements and free atoms, which many crystals share, are mostly left out too. Machines differ, so like runs' times can differ severalfold. K-points are counted before symmetry."], "measured": [{"quantity": "volume", "value": 12.47, "conditions": "at an unlisted temperature", "source": "source paper unknown; COD 2104755"}, {"quantity": "a", "value": 9.372, "conditions": "at an unlisted temperature", "source": "source paper unknown; COD 2104755"}, {"quantity": "c", "value": 6.883, "conditions": "at an unlisted temperature", "source": "source paper unknown; COD 2104755"}], "calculated": {"the local density approximation": [{"method": "LDA", "program": "our DFT code", "values": {"volume": 11.79, "a": 9.196, "c": 6.762}, "minus_measured": {"volume": -0.68, "a": -0.176, "c": -0.121}, "volume_above_measured_percent": -5.4, "vCPU_hours": 0.33, "longest_run": "Our DFT code, LDA single point (42 atoms, 36 k-points, spin-polarised): 39 s on 4 vCPUs (Intel Xeon)"}], "GGAs": [{"method": "AM05", "program": "VASP 6.6.1", "values": {"volume": 12.47, "a": 9.395, "c": 6.853}, "minus_measured": {"volume": 0.0, "a": 0.023, "c": -0.03}, "volume_above_measured_percent": 0.1}, {"method": "BLYP", "program": "our DFT code", "values": {"volume": 13.22, "a": 9.616, "c": 6.932}, "minus_measured": {"volume": 0.75, "a": 0.244, "c": 0.049}, "volume_above_measured_percent": 6.0, "vCPU_hours": 0.29, "longest_run": "Our DFT code, BLYP single point (42 atoms, 36 k-points, spin-polarised): 37 s on 4 vCPUs (Intel Xeon)"}, {"method": "PBE", "program": "our DFT code", "values": {"volume": 12.87, "a": 9.503, "c": 6.913}, "minus_measured": {"volume": 0.4, "a": 0.131, "c": 0.03}, "volume_above_measured_percent": 3.2, "vCPU_hours": 0.3, "longest_run": "Our DFT code, PBE single point (42 atoms, 36 k-points, spin-polarised): 36 s on 4 vCPUs (Intel Xeon)"}, {"method": "PBEsol", "program": "our DFT code", "values": {"volume": 12.32, "a": 9.343, "c": 6.844}, "minus_measured": {"volume": -0.15, "a": -0.029, "c": -0.039}, "volume_above_measured_percent": -1.2, "vCPU_hours": 0.33, "longest_run": "Our DFT code, PBEsol single point (42 atoms, 36 k-points, spin-polarised): 38 s on 4 vCPUs (Intel Xeon)"}, {"method": "revPBE", "program": "our DFT code", "values": {"volume": 13.33, "a": 9.638, "c": 6.962}, "minus_measured": {"volume": 0.86, "a": 0.266, "c": 0.079}, "volume_above_measured_percent": 7.0, "vCPU_hours": 0.32, "longest_run": "Our DFT code, revPBE relaxation (42 atoms, 36 k-points, 7 steps): 29 s on 16 vCPUs (Intel Xeon)"}, {"method": "RPBE", "program": "our DFT code", "values": {"volume": 13.48, "a": 9.679, "c": 6.979}, "minus_measured": {"volume": 1.01, "a": 0.307, "c": 0.096}, "volume_above_measured_percent": 8.1, "vCPU_hours": 0.32, "longest_run": "Our DFT code, RPBE single point (42 atoms, 36 k-points, spin-polarised): 41 s on 4 vCPUs (Intel Xeon)"}, {"method": "PBEsol, at 300 K with vibrations, on the crystal relaxed again in that", "program": "Our DFT code; the learned potential PET-OMAD; the learned potential PET-MAD; the learned potential PET-OMat", "relaxed_again_from": "r²SCAN", "calculation": "quasi-harmonic phonons", "notes": ["Learned potentials only chose its wavevectors and screened its stability."], "values": {"volume": 12.51}, "details": {"volume": "and 12.32 without them"}, "minus_measured": {"volume": 0.04}, "vCPU_hours": 36, "longest_run": "Our DFT code, PBEsol single point (84 atoms, 12 k-points): 87 s on 16 vCPUs (Intel Xeon)"}], "GGAs with dispersion forces": [{"method": "BEEF-vdW", "program": "VASP 6.6.1", "values": {"volume": 13.01, "a": 9.541, "c": 6.933}, "minus_measured": {"volume": 0.54, "a": 0.169, "c": 0.05}, "volume_above_measured_percent": 4.4}, {"method": "optB86b-vdW", "program": "VASP 6.6.1", "values": {"volume": 12.43, "a": 9.368, "c": 6.867}, "minus_measured": {"volume": -0.04, "a": -0.004, "c": -0.016}, "volume_above_measured_percent": -0.3}, {"method": "optB88-vdW", "program": "VASP 6.6.1", "values": {"volume": 12.5, "a": 9.392, "c": 6.871}, "minus_measured": {"volume": 0.03, "a": 0.02, "c": -0.012}, "volume_above_measured_percent": 0.2}, {"method": "PBE+D3", "program": "our DFT code", "values": {"volume": 12.49, "a": 9.393, "c": 6.867}, "minus_measured": {"volume": 0.02, "a": 0.021, "c": -0.016}, "volume_above_measured_percent": 0.2, "vCPU_hours": 0.26, "longest_run": "Our DFT code, PBE+D3 single point (42 atoms, 36 k-points, spin-polarised): 25 s on 4 vCPUs (AMD EPYC)"}, {"method": "rev-vdW-DF2", "program": "VASP 6.6.1", "values": {"volume": 12.46, "a": 9.381, "c": 6.867}, "minus_measured": {"volume": -0.01, "a": 0.009, "c": -0.016}, "volume_above_measured_percent": 0.0}, {"method": "revPBE+D3", "program": "our DFT code", "values": {"volume": 12.55, "a": 9.411, "c": 6.872}, "minus_measured": {"volume": 0.08, "a": 0.039, "c": -0.011}, "volume_above_measured_percent": 0.7, "vCPU_hours": 0.25, "longest_run": "Our DFT code, revPBE+D3 single point (42 atoms, 36 k-points, spin-polarised): 25 s on 4 vCPUs (AMD EPYC)"}, {"method": "rVV10", "program": "VASP 6.6.1", "values": {"volume": 12.65, "a": 9.431, "c": 6.895}, "minus_measured": {"volume": 0.18, "a": 0.059, "c": 0.012}, "volume_above_measured_percent": 1.4}, {"method": "vdW-DF-cx", "program": "VASP 6.6.1", "values": {"volume": 12.38, "a": 9.353, "c": 6.861}, "minus_measured": {"volume": -0.09, "a": -0.019, "c": -0.022}, "volume_above_measured_percent": -0.7}, {"method": "vdW-DF2", "program": "VASP 6.6.1", "values": {"volume": 13.13, "a": 9.572, "c": 6.948}, "minus_measured": {"volume": 0.66, "a": 0.2, "c": 0.065}, "volume_above_measured_percent": 5.3}, {"method": "vdW-DF3-opt2", "program": "VASP 6.6.1", "values": {"volume": 12.37, "a": 9.356, "c": 6.855}, "minus_measured": {"volume": -0.1, "a": -0.016, "c": -0.028}, "volume_above_measured_percent": -0.7}], "meta-GGAs": [{"method": "LAK", "program": "VASP 6.6.1", "values": {"volume": 12.49, "a": 9.382, "c": 6.883}, "minus_measured": {"volume": 0.02, "a": 0.01, "c": 0.0}, "volume_above_measured_percent": 0.2}, {"method": "MS2", "program": "VASP 6.6.1", "values": {"volume": 12.43, "a": 9.365, "c": 6.875}, "minus_measured": {"volume": -0.04, "a": -0.007, "c": -0.008}, "volume_above_measured_percent": -0.3}, {"method": "revTPSS", "program": "VASP 6.6.1", "values": {"volume": 12.54, "a": 9.39, "c": 6.896}, "minus_measured": {"volume": 0.07, "a": 0.018, "c": 0.013}, "volume_above_measured_percent": 0.6}, {"method": "r²SCAN", "program": "our DFT code", "values": {"volume": 12.42, "a": 9.365, "c": 6.869}, "minus_measured": {"volume": -0.05, "a": -0.007, "c": -0.014}, "volume_above_measured_percent": -0.4, "vCPU_hours": 0.33, "longest_run": "Our DFT code, r²SCAN single point with band energies (42 atoms, 36 k-points, bands at 49 k-points): 21 s on 16 vCPUs (AMD EPYC)"}, {"method": "r²SCAN", "program": "VASP 6.6.1", "values": {"volume": 12.39, "a": 9.357, "c": 6.864}, "minus_measured": {"volume": -0.08, "a": -0.015, "c": -0.019}, "volume_above_measured_percent": -0.6}, {"method": "r²SCAN+D3", "program": "our DFT code", "values": {"volume": 12.25, "a": 9.316, "c": 6.848}, "minus_measured": {"volume": -0.22, "a": -0.056, "c": -0.035}, "volume_above_measured_percent": -1.7, "vCPU_hours": 0.37, "longest_run": "Our DFT code, r²SCAN+D3 single point with band energies (42 atoms, 36 k-points, bands at 49 k-points): 20 s on 16 vCPUs (AMD EPYC)"}, {"method": "r²SCAN+D4", "program": "our DFT code", "values": {"volume": 12.3, "a": 9.331, "c": 6.851}, "minus_measured": {"volume": -0.17, "a": -0.041, "c": -0.032}, "volume_above_measured_percent": -1.3, "vCPU_hours": 0.35, "longest_run": "Our DFT code, r²SCAN+D4 single point (42 atoms, 96 k-points): 22 s on 16 vCPUs (AMD EPYC)"}, {"method": "r²SCAN+rVV10", "program": "our DFT code", "values": {"volume": 12.26, "a": 9.317, "c": 6.852}, "minus_measured": {"volume": -0.21, "a": -0.055, "c": -0.031}, "volume_above_measured_percent": -1.6, "vCPU_hours": 0.45, "longest_run": "Our DFT code, r²SCAN+rVV10 single point (42 atoms, 96 k-points): 24 s on 16 vCPUs (AMD EPYC)"}, {"method": "SCAN", "program": "VASP 6.6.1", "values": {"volume": 12.31, "a": 9.331, "c": 6.856}, "minus_measured": {"volume": -0.16, "a": -0.041, "c": -0.027}, "volume_above_measured_percent": -1.3}, {"method": "r²SCAN, at 300 K with vibrations", "program": "Our DFT code; the learned potential PET-OMAD; the learned potential PET-MAD; the learned potential PET-OMat", "structure_from": "r²SCAN", "calculation": "quasi-harmonic phonons", "notes": ["Learned potentials only chose its wavevectors and screened its stability."], "values": {"volume": 12.6}, "details": {"volume": "and 12.42 without them"}, "minus_measured": {"volume": 0.13}, "vCPU_hours": 50, "longest_run": "Our DFT code, r²SCAN single point (84 atoms, 12 k-points): 2.0 min on 16 vCPUs (Intel Xeon)"}], "hybrid functionals": [{"method": "B3LYP", "program": "our DFT code", "values": {"volume": 12.83, "a": 9.506, "c": 6.886}, "minus_measured": {"volume": 0.36, "a": 0.134, "c": 0.003}, "volume_above_measured_percent": 2.9, "vCPU_hours": 0.97, "longest_run": "Our DFT code, B3LYP relaxation (42 atoms, 12 k-points, 6 steps): 1.9 min on 16 vCPUs (Intel Xeon)"}, {"method": "HSE06", "program": "our DFT code", "values": {"volume": 12.56, "a": 9.417, "c": 6.868}, "minus_measured": {"volume": 0.09, "a": 0.045, "c": -0.015}, "volume_above_measured_percent": 0.7, "vCPU_hours": 0.76, "longest_run": "Our DFT code, HSE06 relaxation (42 atoms, 12 k-points, 6 steps): 63 s on 16 vCPUs (AMD EPYC)"}, {"method": "HSE06+D3", "program": "our DFT code", "values": {"volume": 12.14, "a": 9.293, "c": 6.817}, "minus_measured": {"volume": -0.33, "a": -0.079, "c": -0.066}, "volume_above_measured_percent": -2.6, "vCPU_hours": 0.86, "longest_run": "Our DFT code, HSE06+D3 relaxation (42 atoms, 12 k-points, 5 steps): 55 s on 16 vCPUs (AMD EPYC)"}, {"method": "HSEsol", "program": "our DFT code", "values": {"volume": 12.16, "a": 9.302, "c": 6.814}, "minus_measured": {"volume": -0.31, "a": -0.07, "c": -0.069}, "volume_above_measured_percent": -2.5, "vCPU_hours": 1.9, "longest_run": "Our DFT code, HSEsol relaxation (42 atoms, 12 k-points, 7 steps): 4.5 min on 16 vCPUs (AMD EPYC)"}, {"method": "PBE0", "program": "our DFT code", "values": {"volume": 12.54, "a": 9.411, "c": 6.866}, "minus_measured": {"volume": 0.07, "a": 0.039, "c": -0.017}, "volume_above_measured_percent": 0.6, "vCPU_hours": 1.1, "longest_run": "Our DFT code, PBE0 relaxation (42 atoms, 12 k-points, 6 steps): 73 s on 16 vCPUs (AMD EPYC)"}, {"method": "r²SCAN0", "program": "our DFT code", "values": {"volume": 12.28, "a": 9.328, "c": 6.842}, "minus_measured": {"volume": -0.19, "a": -0.044, "c": -0.041}, "volume_above_measured_percent": -1.5, "vCPU_hours": 0.85, "longest_run": "Our DFT code, r²SCAN0 relaxation (42 atoms, 12 k-points, 5 steps): 52 s on 16 vCPUs (AMD EPYC)"}, {"method": "r²SCANh", "program": "our DFT code", "values": {"volume": 12.36, "a": 9.351, "c": 6.857}, "minus_measured": {"volume": -0.11, "a": -0.021, "c": -0.026}, "volume_above_measured_percent": -0.8, "vCPU_hours": 0.79, "longest_run": "Our DFT code, r²SCANh relaxation (42 atoms, 12 k-points, 5 steps): 77 s on 16 vCPUs (AMD EPYC)"}]}, "without_a_value": [{"methods": ["OFR2 in VASP"], "why": "Our set-up doesn't run it."}, {"methods": ["AFQMC on the volume, on r²SCAN in our DFT code"], "why": "Our set-up doesn't run it: Its cell has over 168 electrons to be walked, which is too many for the memory that a run is given here."}]}